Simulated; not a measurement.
{"formula": "NaBr", "space_group": "Fm-3m", "property": "permittivity and refractive index", "units": {}, "notes": ["A static permittivity can change greatly with temperature where a phonon is soft.", "An index that is measured with visible or near-infrared light lies above its long-wavelength limit, and the more so the nearer the light is to the gap.", "The starting structure is a measured one from the Crystallography Open Database, with 2 atoms in the primitive cell.", "A method without structure_from relaxed the crystal itself. Its time sums all of its runs on this crystal, with any search of magnetic orders. A method with structure_from starts from that ground state, whose runs its time leaves out, and so does one with relaxed_again_from, which then relaxes the crystal by its own method. Runs on elements and free atoms, which many crystals share, are mostly left out too. Machines differ, so like runs' times can differ severalfold. K-points are counted before symmetry."], "measured": [{"quantity": "static permittivity", "value": 5.78, "conditions": "at 4.2 K", "source": "quoted by Li, Journal of Physical and Chemical Reference Data, 1976"}, {"quantity": "electronic permittivity", "value": 2.59, "source": "quoted by Onishi and Fu, arXiv:2406.06783, 2024"}, {"quantity": "refractive index", "value": 1.641, "conditions": "for white light, by immersion in oils, on a powder", "source": "Swanson et al., NBS Circular 539, 1954"}], "calculated": {"the local density approximation": [{"method": "LDA", "program": "our DFT code", "structure_from": "LDA", "calculation": "the dielectric response", "qualified_as": {"refractive index": "of the electrons alone, at long wavelengths; not at the measured wavelength"}, "values": {"static permittivity": 6.02, "electronic permittivity": 3.06, "refractive index": 1.75}, "minus_measured": {"static permittivity": 0.24, "electronic permittivity": 0.47}, "vCPU_hours": 0.0056, "longest_run": "Our DFT code, LDA DFPT Γ-point phonons, permittivity and Born charges with their ground state (2 atoms, 6×6×6 k-mesh, 6×6×6 k-mesh for the field's response in a reduced basis): 5 s on 4 vCPUs (Intel Xeon)"}], "GGAs": [{"method": "BLYP", "program": "our DFT code", "structure_from": "BLYP", "calculation": "the dielectric response", "qualified_as": {"refractive index": "of the electrons alone, at long wavelengths; not at the measured wavelength"}, "values": {"static permittivity": 8.41, "electronic permittivity": 2.74, "refractive index": 1.66}, "minus_measured": {"static permittivity": 2.63, "electronic permittivity": 0.15}, "vCPU_hours": 0.012, "longest_run": "Our DFT code, BLYP DFPT Γ-point phonons, permittivity and Born charges with their ground state (2 atoms, 6×6×6 k-mesh, 6×6×6 k-mesh for the field's response in a reduced basis): 11 s on 4 vCPUs (Intel Xeon)"}, {"method": "PBE", "program": "our DFT code", "structure_from": "PBE", "calculation": "the dielectric response", "qualified_as": {"refractive index": "of the electrons alone, at long wavelengths; not at the measured wavelength"}, "values": {"static permittivity": 7.22, "electronic permittivity": 2.83, "refractive index": 1.68}, "minus_measured": {"static permittivity": 1.44, "electronic permittivity": 0.24}, "vCPU_hours": 0.0056, "longest_run": "Our DFT code, PBE DFPT Γ-point phonons, permittivity and Born charges with their ground state (2 atoms, 6×6×6 k-mesh, 6×6×6 k-mesh for the field's response in a reduced basis): 5 s on 4 vCPUs (Intel Xeon)"}, {"method": "PBEsol", "program": "our DFT code", "structure_from": "PBEsol", "calculation": "the dielectric response", "qualified_as": {"refractive index": "of the electrons alone, at long wavelengths; not at the measured wavelength"}, "values": {"static permittivity": 6.55, "electronic permittivity": 2.94, "refractive index": 1.71}, "minus_measured": {"static permittivity": 0.77, "electronic permittivity": 0.35}, "vCPU_hours": 0.0067, "longest_run": "Our DFT code, PBEsol DFPT Γ-point phonons, permittivity and Born charges with their ground state (2 atoms, 6×6×6 k-mesh, 6×6×6 k-mesh for the field's response in a reduced basis): 6 s on 4 vCPUs (Intel Xeon)"}, {"method": "PBEsol", "program": "our DFT code", "structure_from": "r²SCAN+rVV10", "calculation": "the electrons' response", "qualified_as": {"electronic permittivity": "on the structure from r²SCAN+rVV10", "refractive index": "on the structure from r²SCAN+rVV10, of the electrons alone, at long wavelengths; not at the measured wavelength"}, "values": {"electronic permittivity": 2.96, "refractive index": 1.72}, "minus_measured": {"electronic permittivity": 0.37}, "vCPU_hours": 0.0067, "longest_run": "Our DFT code, PBEsol DFPT permittivity and Born charges with their ground state (2 atoms, 6×6×6 k-mesh, 6×6×6 k-mesh for the field's response in a reduced basis): 5 s on 4 vCPUs (Intel Xeon)"}, {"method": "revPBE", "program": "our DFT code", "structure_from": "revPBE", "calculation": "the dielectric response", "qualified_as": {"refractive index": "of the electrons alone, at long wavelengths; not at the measured wavelength"}, "values": {"static permittivity": 8.41, "electronic permittivity": 2.7, "refractive index": 1.64}, "minus_measured": {"static permittivity": 2.63, "electronic permittivity": 0.11}, "vCPU_hours": 0.0078, "longest_run": "Our DFT code, revPBE DFPT Γ-point phonons, permittivity and Born charges with their ground state (2 atoms, 6×6×6 k-mesh, 6×6×6 k-mesh for the field's response in a reduced basis): 7 s on 4 vCPUs (Intel Xeon)"}, {"method": "RPBE", "program": "our DFT code", "structure_from": "RPBE", "calculation": "the dielectric response", "qualified_as": {"refractive index": "of the electrons alone, at long wavelengths; not at the measured wavelength"}, "values": {"static permittivity": 8.54, "electronic permittivity": 2.68, "refractive index": 1.64}, "minus_measured": {"static permittivity": 2.76, "electronic permittivity": 0.09}, "vCPU_hours": 0.01, "longest_run": "Our DFT code, RPBE DFPT Γ-point phonons, permittivity and Born charges with their ground state (2 atoms, 6×6×6 k-mesh, 6×6×6 k-mesh for the field's response in a reduced basis): 9 s on 4 vCPUs (Intel Xeon)"}], "GGAs with dispersion forces": [{"method": "PBE+D3", "program": "our DFT code", "structure_from": "PBE+D3", "calculation": "the dielectric response", "qualified_as": {"refractive index": "of the electrons alone, at long wavelengths; not at the measured wavelength"}, "values": {"static permittivity": 6.09, "electronic permittivity": 2.91, "refractive index": 1.71}, "minus_measured": {"static permittivity": 0.31, "electronic permittivity": 0.32}, "vCPU_hours": 0.0056, "longest_run": "Our DFT code, PBE+D3 DFPT Γ-point phonons, permittivity and Born charges with their ground state (2 atoms, 6×6×6 k-mesh, 6×6×6 k-mesh for the field's response in a reduced basis): 5 s on 4 vCPUs (Intel Xeon)"}, {"method": "revPBE+D3", "program": "our DFT code", "structure_from": "revPBE+D3", "calculation": "the dielectric response", "qualified_as": {"refractive index": "of the electrons alone, at long wavelengths; not at the measured wavelength"}, "values": {"static permittivity": 5.81, "electronic permittivity": 2.86, "refractive index": 1.69}, "minus_measured": {"static permittivity": 0.03, "electronic permittivity": 0.27}, "vCPU_hours": 0.019, "longest_run": "Our DFT code, revPBE+D3 DFPT Γ-point phonons, permittivity and Born charges with their ground state (2 atoms, 6×6×6 k-mesh, 6×6×6 k-mesh for the field's response in a reduced basis): 17 s on 4 vCPUs (Intel Xeon)"}], "meta-GGAs": [{"method": "r²SCAN", "program": "our DFT code", "structure_from": "r²SCAN+rVV10", "calculation": "the dielectric response", "qualified_as": {"refractive index": "of the electrons alone, at long wavelengths; not at the measured wavelength"}, "values": {"electronic permittivity": 2.75, "refractive index": 1.66}, "minus_measured": {"electronic permittivity": 0.16}, "vCPU_hours": 0.037, "longest_run": "Our DFT code, r²SCAN+rVV10 finite-difference Γ-point phonons with their ground state (2 atoms, 6×6×6 k-mesh): 24 s on 4 vCPUs (Intel Xeon)", "time_is_shared_with": ["r²SCAN+rVV10"]}, {"method": "r²SCAN", "program": "our DFT code", "structure_from": "r²SCAN", "calculation": "the dielectric response", "qualified_as": {"refractive index": "of the electrons alone, at long wavelengths; not at the measured wavelength"}, "values": {"static permittivity": 6.06, "electronic permittivity": 2.72, "refractive index": 1.65}, "minus_measured": {"static permittivity": 0.28, "electronic permittivity": 0.13}, "vCPU_hours": 0.013, "longest_run": "Our DFT code, r²SCAN DFPT Γ-point phonons, permittivity and Born charges with their ground state (2 atoms, 6×6×6 k-mesh, 6×6×6 k-mesh for the field's response in a reduced basis): 12 s on 4 vCPUs (Intel Xeon)"}, {"method": "r²SCAN", "program": "our DFT code", "structure_from": "r²SCAN+D4", "calculation": "the dielectric response", "qualified_as": {"refractive index": "of the electrons alone, at long wavelengths; not at the measured wavelength"}, "values": {"electronic permittivity": 2.73, "refractive index": 1.65}, "minus_measured": {"electronic permittivity": 0.14}, "vCPU_hours": 0.021, "longest_run": "Our DFT code, r²SCAN DFPT permittivity and Born charges with their ground state (2 atoms, 6×6×6 k-mesh, 6×6×6 k-mesh for the field's response in a reduced basis): 12 s on 4 vCPUs (Intel Xeon)", "time_is_shared_with": ["r²SCAN+D4"]}, {"method": "r²SCAN+D3", "program": "our DFT code", "structure_from": "r²SCAN+D3", "calculation": "the dielectric response", "qualified_as": {"refractive index": "of the electrons alone, at long wavelengths; not at the measured wavelength"}, "values": {"static permittivity": 5.66, "electronic permittivity": 2.75, "refractive index": 1.66}, "minus_measured": {"static permittivity": -0.12, "electronic permittivity": 0.16}, "vCPU_hours": 0.044, "longest_run": "Our DFT code, r²SCAN+D3 DFPT Γ-point phonons, permittivity and Born charges with their ground state (2 atoms, 6×6×6 k-mesh, 6×6×6 k-mesh for the field's response in a reduced basis): 40 s on 4 vCPUs (Intel Xeon)"}, {"method": "r²SCAN+D4", "program": "our DFT code", "structure_from": "r²SCAN+D4", "calculation": "the dielectric response", "values": {"static permittivity": 5.89}, "minus_measured": {"static permittivity": 0.11}, "vCPU_hours": 0.021, "longest_run": "Our DFT code, r²SCAN DFPT permittivity and Born charges with their ground state (2 atoms, 6×6×6 k-mesh, 6×6×6 k-mesh for the field's response in a reduced basis): 12 s on 4 vCPUs (Intel Xeon)", "time_is_shared_with": ["r²SCAN"]}, {"method": "r²SCAN+rVV10", "program": "our DFT code", "structure_from": "r²SCAN+rVV10", "calculation": "the dielectric response", "values": {"static permittivity": 5.68}, "minus_measured": {"static permittivity": -0.1}, "vCPU_hours": 0.037, "longest_run": "Our DFT code, r²SCAN+rVV10 finite-difference Γ-point phonons with their ground state (2 atoms, 6×6×6 k-mesh): 24 s on 4 vCPUs (Intel Xeon)", "time_is_shared_with": ["r²SCAN"]}, {"method": "r²SCAN+rVV10", "program": "VASP 6.6.1", "structure_from": "r²SCAN+rVV10", "calculation": "the dielectric response", "qualified_as": {"refractive index": "of the electrons alone, at long wavelengths; not at the measured wavelength"}, "notes": ["VASP calculated the response to a field from finite fields, and the vibrations at Γ from displacements in r²SCAN+rVV10, for the crystal as our DFT code relaxed it."], "values": {"static permittivity": 5.63, "electronic permittivity": 2.75, "refractive index": 1.66}, "minus_measured": {"static permittivity": -0.15, "electronic permittivity": 0.16}}, {"method": "r²SCAN+rVV10 with independent particles and r²SCAN+rVV10's gap", "program": "our DFT code", "structure_from": "r²SCAN+rVV10", "calculation": "an absorption spectrum", "values": {"electronic permittivity": 2.96}, "minus_measured": {"electronic permittivity": 0.37}, "vCPU_hours": 0.0089, "longest_run": "Our DFT code, r²SCAN+rVV10 single point with independent-particle optics (2 atoms, 7×7×7 k-mesh, 11 empty bands): 5 s on 4 vCPUs (Intel Xeon)", "time_is_shared_with": ["r²SCAN+rVV10 with independent particles and r²SCAN+rVV10's gap, at 589 nm", "r²SCAN+rVV10 with independent particles and r²SCAN+rVV10's gap, at long wavelengths"]}, {"method": "r²SCAN+rVV10 with independent particles and r²SCAN+rVV10's gap, at 589 nm", "program": "our DFT code", "structure_from": "r²SCAN+rVV10", "calculation": "an absorption spectrum", "values": {"refractive index": 1.75}, "minus_measured": {"refractive index": 0.11}, "vCPU_hours": 0.0089, "longest_run": "Our DFT code, r²SCAN+rVV10 single point with independent-particle optics (2 atoms, 7×7×7 k-mesh, 11 empty bands): 5 s on 4 vCPUs (Intel Xeon)", "time_is_shared_with": ["r²SCAN+rVV10 with independent particles and r²SCAN+rVV10's gap", "r²SCAN+rVV10 with independent particles and r²SCAN+rVV10's gap, at long wavelengths"]}, {"method": "r²SCAN+rVV10 with independent particles and r²SCAN+rVV10's gap, at long wavelengths", "program": "our DFT code", "structure_from": "r²SCAN+rVV10", "calculation": "an absorption spectrum", "qualified_as": {"refractive index": "not at the measured wavelength"}, "values": {"refractive index": 1.72}, "vCPU_hours": 0.0089, "longest_run": "Our DFT code, r²SCAN+rVV10 single point with independent-particle optics (2 atoms, 7×7×7 k-mesh, 11 empty bands): 5 s on 4 vCPUs (Intel Xeon)", "time_is_shared_with": ["r²SCAN+rVV10 with independent particles and r²SCAN+rVV10's gap", "r²SCAN+rVV10 with independent particles and r²SCAN+rVV10's gap, at 589 nm"]}], "hybrid functionals": [{"method": "B3LYP", "program": "our DFT code", "structure_from": "B3LYP", "calculation": "the dielectric response", "qualified_as": {"refractive index": "of the electrons alone, at long wavelengths; not at the measured wavelength"}, "values": {"static permittivity": 7.55, "electronic permittivity": 2.65, "refractive index": 1.63}, "minus_measured": {"static permittivity": 1.77, "electronic permittivity": 0.06}, "vCPU_hours": 0.15, "longest_run": "Our DFT code, B3LYP DFPT Γ-point phonons with their ground state (2 atoms, 6×6×6 k-mesh): 13 s on 16 vCPUs (Intel Xeon)"}, {"method": "HSE06", "program": "our DFT code", "structure_from": "HSE06", "calculation": "the dielectric response", "qualified_as": {"refractive index": "of the electrons alone, at long wavelengths; not at the measured wavelength"}, "values": {"static permittivity": 6.84, "electronic permittivity": 2.69, "refractive index": 1.64}, "minus_measured": {"static permittivity": 1.06, "electronic permittivity": 0.1}, "vCPU_hours": 0.31, "longest_run": "Our DFT code, HSE06 DFPT Γ-point phonons with their ground state (2 atoms, 6×6×6 k-mesh): 33 s on 16 vCPUs (Intel Xeon)"}, {"method": "HSE06", "program": "our DFT code", "structure_from": "r²SCAN+rVV10", "calculation": "the electrons' response", "qualified_as": {"electronic permittivity": "on the structure from r²SCAN+rVV10", "refractive index": "on the structure from r²SCAN+rVV10, of the electrons alone, at long wavelengths; not at the measured wavelength"}, "values": {"electronic permittivity": 2.74, "refractive index": 1.66}, "minus_measured": {"electronic permittivity": 0.15}, "vCPU_hours": 0.084, "longest_run": "Our DFT code, HSE06 DFPT permittivity and Born charges with their ground state (2 atoms, 4×4×4 k-mesh, 4×4×4 k-mesh for the field's response in a reduced basis, 3×3×3 k-mesh for the exact exchange in that response): 15 s on 16 vCPUs (Intel Xeon)"}, {"method": "HSE06+D3", "program": "our DFT code", "structure_from": "HSE06+D3", "calculation": "the dielectric response", "qualified_as": {"refractive index": "of the electrons alone, at long wavelengths; not at the measured wavelength"}, "values": {"static permittivity": 5.62, "electronic permittivity": 2.78, "refractive index": 1.67}, "minus_measured": {"static permittivity": -0.16, "electronic permittivity": 0.19}, "vCPU_hours": 0.12, "longest_run": "Our DFT code, HSE06 DFPT permittivity and Born charges with their ground state (2 atoms, 4×4×4 k-mesh, 4×4×4 k-mesh for the field's response in a reduced basis, 3×3×3 k-mesh for the exact exchange in that response): 13 s on 16 vCPUs (Intel Xeon)"}, {"method": "HSEsol", "program": "our DFT code", "structure_from": "HSEsol", "calculation": "the dielectric response", "qualified_as": {"refractive index": "of the electrons alone, at long wavelengths; not at the measured wavelength"}, "values": {"static permittivity": 6.31, "electronic permittivity": 2.76, "refractive index": 1.66}, "minus_measured": {"static permittivity": 0.53, "electronic permittivity": 0.17}, "vCPU_hours": 0.3, "longest_run": "Our DFT code, HSEsol DFPT permittivity and Born charges with their ground state (2 atoms, 4×4×4 k-mesh, 4×4×4 k-mesh for the field's response in a reduced basis, 3×3×3 k-mesh for the exact exchange in that response): 37 s on 16 vCPUs (Intel Xeon)"}, {"method": "PBE0", "program": "our DFT code", "structure_from": "PBE0", "calculation": "the dielectric response", "qualified_as": {"refractive index": "of the electrons alone, at long wavelengths; not at the measured wavelength"}, "values": {"static permittivity": 6.74, "electronic permittivity": 2.69, "refractive index": 1.64}, "minus_measured": {"static permittivity": 0.96, "electronic permittivity": 0.1}, "vCPU_hours": 0.12, "longest_run": "Our DFT code, PBE0 DFPT Γ-point phonons with their ground state (2 atoms, 6×6×6 k-mesh): 13 s on 16 vCPUs (Intel Xeon)"}, {"method": "r²SCAN+rVV10 with independent particles and HSE06's gap", "program": "our DFT code", "structure_from": "r²SCAN+rVV10", "calculation": "an absorption spectrum", "values": {"electronic permittivity": 2.86}, "minus_measured": {"electronic permittivity": 0.27}, "vCPU_hours": 0.018, "longest_run": "Our DFT code, r²SCAN+rVV10 single point with independent-particle optics (2 atoms, 7×7×7 k-mesh, 11 empty bands): 5 s on 4 vCPUs (Intel Xeon)", "time_is_shared_with": ["r²SCAN+rVV10 with independent particles and HSE06's gap, at 589 nm", "r²SCAN+rVV10 with independent particles and HSE06's gap, at long wavelengths"]}, {"method": "r²SCAN+rVV10 with independent particles and HSE06's gap, at 589 nm", "program": "our DFT code", "structure_from": "r²SCAN+rVV10", "calculation": "an absorption spectrum", "values": {"refractive index": 1.72}, "minus_measured": {"refractive index": 0.08}, "vCPU_hours": 0.018, "longest_run": "Our DFT code, r²SCAN+rVV10 single point with independent-particle optics (2 atoms, 7×7×7 k-mesh, 11 empty bands): 5 s on 4 vCPUs (Intel Xeon)", "time_is_shared_with": ["r²SCAN+rVV10 with independent particles and HSE06's gap", "r²SCAN+rVV10 with independent particles and HSE06's gap, at long wavelengths"]}, {"method": "r²SCAN+rVV10 with independent particles and HSE06's gap, at long wavelengths", "program": "our DFT code", "structure_from": "r²SCAN+rVV10", "calculation": "an absorption spectrum", "qualified_as": {"refractive index": "not at the measured wavelength"}, "values": {"refractive index": 1.69}, "vCPU_hours": 0.018, "longest_run": "Our DFT code, r²SCAN+rVV10 single point with independent-particle optics (2 atoms, 7×7×7 k-mesh, 11 empty bands): 5 s on 4 vCPUs (Intel Xeon)", "time_is_shared_with": ["r²SCAN+rVV10 with independent particles and HSE06's gap", "r²SCAN+rVV10 with independent particles and HSE06's gap, at 589 nm"]}, {"method": "r²SCAN0", "program": "our DFT code", "structure_from": "r²SCAN0", "calculation": "the dielectric response", "qualified_as": {"refractive index": "of the electrons alone, at long wavelengths; not at the measured wavelength"}, "values": {"static permittivity": 6.04, "electronic permittivity": 2.64, "refractive index": 1.62}, "minus_measured": {"static permittivity": 0.26, "electronic permittivity": 0.05}, "vCPU_hours": 0.26, "longest_run": "Our DFT code, r²SCAN0 DFPT Γ-point phonons with their ground state (2 atoms, 6×6×6 k-mesh): 37 s on 16 vCPUs (Intel Xeon)"}, {"method": "r²SCANh", "program": "our DFT code", "structure_from": "r²SCANh", "calculation": "the dielectric response", "qualified_as": {"refractive index": "of the electrons alone, at long wavelengths; not at the measured wavelength"}, "values": {"static permittivity": 6.08, "electronic permittivity": 2.68, "refractive index": 1.64}, "minus_measured": {"static permittivity": 0.3, "electronic permittivity": 0.09}, "vCPU_hours": 0.19, "longest_run": "Our DFT code, r²SCANh DFPT permittivity and Born charges with their ground state (2 atoms, 6×6×6 k-mesh): 19 s on 16 vCPUs (Intel Xeon)"}], "GW and the Bethe–Salpeter equation": [{"method": "r²SCAN+rVV10 with independent particles and G₀W₀'s gap", "program": "our DFT code", "structure_from": "r²SCAN+rVV10", "calculation": "an absorption spectrum", "values": {"electronic permittivity": 2.58}, "minus_measured": {"electronic permittivity": -0.01}, "vCPU_hours": 0.45, "longest_run": "Our DFT code, G₀W₀@r²SCAN quasiparticle energies with their ground state (2 atoms, 2×2×2 k-mesh, 1,724 bands, 600 eV screening cutoff): 3.5 min on 4 vCPUs (Intel Xeon)", "time_is_shared_with": ["r²SCAN+rVV10 with independent particles and G₀W₀'s gap, at 589 nm", "r²SCAN+rVV10 with independent particles and G₀W₀'s gap, at long wavelengths"]}, {"method": "r²SCAN+rVV10 with independent particles and G₀W₀'s gap, at 589 nm", "program": "our DFT code", "structure_from": "r²SCAN+rVV10", "calculation": "an absorption spectrum", "notes": ["A shift to G₀W₀'s gap, with no excitons to draw the absorption back down, tends to make the index and its dispersion too low, most where the gap is wide."], "values": {"refractive index": 1.62}, "minus_measured": {"refractive index": -0.02}, "vCPU_hours": 0.45, "longest_run": "Our DFT code, G₀W₀@r²SCAN quasiparticle energies with their ground state (2 atoms, 2×2×2 k-mesh, 1,724 bands, 600 eV screening cutoff): 3.5 min on 4 vCPUs (Intel Xeon)", "time_is_shared_with": ["r²SCAN+rVV10 with independent particles and G₀W₀'s gap", "r²SCAN+rVV10 with independent particles and G₀W₀'s gap, at long wavelengths"]}, {"method": "r²SCAN+rVV10 with independent particles and G₀W₀'s gap, at long wavelengths", "program": "our DFT code", "structure_from": "r²SCAN+rVV10", "calculation": "an absorption spectrum", "qualified_as": {"refractive index": "not at the measured wavelength"}, "notes": ["A shift to G₀W₀'s gap, with no excitons to draw the absorption back down, tends to make the index and its dispersion too low, most where the gap is wide."], "values": {"refractive index": 1.61}, "vCPU_hours": 0.45, "longest_run": "Our DFT code, G₀W₀@r²SCAN quasiparticle energies with their ground state (2 atoms, 2×2×2 k-mesh, 1,724 bands, 600 eV screening cutoff): 3.5 min on 4 vCPUs (Intel Xeon)", "time_is_shared_with": ["r²SCAN+rVV10 with independent particles and G₀W₀'s gap", "r²SCAN+rVV10 with independent particles and G₀W₀'s gap, at 589 nm"]}]}}